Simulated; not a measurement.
{"formula": "Dy2O3", "space_group": "Ia-3", "property": "magnetic order and moments", "units": {}, "notes": ["A real order can be non-collinear, or repeat over a longer distance than any of the few arrangements that are calculated.", "A calculated order is given here only by its sort, so an antiferromagnetic one may have another pattern than the measured one.", "The starting structure is a calculated one from the Materials Project, with 40 atoms in the primitive cell.", "Our PAW files hold the 4f electrons of Dy in the core, as those of a trivalent ion, so its 4f moments and levels are left out unless a method treats that shell by name.", "A method without structure_from relaxed the crystal itself. Its time sums all of its runs on this crystal, with any search of magnetic orders. A method with structure_from starts from that ground state, whose runs its time leaves out, and so does one with relaxed_again_from, which then relaxes the crystal by its own method. Runs on elements and free atoms, which many crystals share, are mostly left out too. Machines differ, so like runs' times can differ severalfold. K-points are counted before symmetry."], "measured": [{"quantity": "magnetic order", "value": "antiferromagnetic", "source": "quoted by Flood, NASA Technical Memorandum X-71698, 1975", "remark": "The calculation holds the 4f electrons of Dy in the core, and so leaves out their moments."}], "calculated": {"the local density approximation": [{"method": "LDA, among collinear orders", "program": "our DFT code", "values": {"magnetic order": "none"}, "vCPU_hours": 0.17, "longest_run": "Our DFT code, LDA single point with band energies (40 atoms, 3×3×3 k-mesh, bands at 12 k-points): 20 s on 4 vCPUs (AMD EPYC)"}], "GGAs": [{"method": "AM05, among collinear orders", "program": "VASP 6.6.1", "values": {"magnetic order": "none"}}, {"method": "BLYP, among collinear orders", "program": "our DFT code", "values": {"magnetic order": "none"}, "vCPU_hours": 0.36, "longest_run": "Our DFT code, BLYP relaxation (40 atoms, 3×3×3 k-mesh, 6 steps): 53 s on 16 vCPUs (AMD EPYC)"}, {"method": "PBE, among collinear orders", "program": "VASP 6.6.1", "values": {"magnetic order": "none"}}, {"method": "PBE, among collinear orders", "program": "our DFT code", "values": {"magnetic order": "none"}, "vCPU_hours": 0.24, "longest_run": "Our DFT code, PBE relaxation (40 atoms, 3×3×3 k-mesh, 5 steps): 23 s on 16 vCPUs (AMD EPYC)"}, {"method": "PBEsol, among collinear orders", "program": "our DFT code", "values": {"magnetic order": "none"}, "vCPU_hours": 0.34, "longest_run": "Our DFT code, PBEsol relaxation (40 atoms, 3×3×3 k-mesh, 5 steps): 41 s on 16 vCPUs (AMD EPYC)"}, {"method": "PBEsol, among collinear orders", "program": "VASP 6.6.1", "values": {"magnetic order": "none"}}, {"method": "revPBE, among collinear orders", "program": "our DFT code", "values": {"magnetic order": "none"}, "vCPU_hours": 0.22, "longest_run": "Our DFT code, revPBE single point (40 atoms, 3×3×3 k-mesh, spin-polarised): 24 s on 4 vCPUs (AMD EPYC)"}, {"method": "RPBE, among collinear orders", "program": "our DFT code", "values": {"magnetic order": "none"}, "vCPU_hours": 0.23, "longest_run": "Our DFT code, RPBE single point (40 atoms, 3×3×3 k-mesh, spin-polarised): 24 s on 4 vCPUs (AMD EPYC)"}], "GGAs with dispersion forces": [{"method": "BEEF-vdW, among collinear orders", "program": "VASP 6.6.1", "values": {"magnetic order": "none"}}, {"method": "optB86b-vdW, among collinear orders", "program": "VASP 6.6.1", "values": {"magnetic order": "none"}}, {"method": "optB88-vdW, among collinear orders", "program": "VASP 6.6.1", "values": {"magnetic order": "none"}}, {"method": "PBE+D3, among collinear orders", "program": "our DFT code", "values": {"magnetic order": "none"}, "vCPU_hours": 0.19, "longest_run": "Our DFT code, PBE+D3 single point (40 atoms, 3×3×3 k-mesh, spin-polarised): 21 s on 4 vCPUs (AMD EPYC)"}, {"method": "rev-vdW-DF2, among collinear orders", "program": "VASP 6.6.1", "values": {"magnetic order": "none"}}, {"method": "revPBE+D3, among collinear orders", "program": "our DFT code", "values": {"magnetic order": "none"}, "vCPU_hours": 0.22, "longest_run": "Our DFT code, revPBE+D3 single point (40 atoms, 3×3×3 k-mesh, spin-polarised): 24 s on 4 vCPUs (AMD EPYC)"}, {"method": "rVV10, among collinear orders", "program": "VASP 6.6.1", "values": {"magnetic order": "none"}}, {"method": "vdW-DF-cx, among collinear orders", "program": "VASP 6.6.1", "values": {"magnetic order": "none"}}, {"method": "vdW-DF2, among collinear orders", "program": "VASP 6.6.1", "values": {"magnetic order": "none"}}, {"method": "vdW-DF3-opt2, among collinear orders", "program": "VASP 6.6.1", "values": {"magnetic order": "none"}}], "meta-GGAs": [{"method": "LAK, among collinear orders", "program": "VASP 6.6.1", "values": {"magnetic order": "none"}}, {"method": "MS2, among collinear orders", "program": "VASP 6.6.1", "values": {"magnetic order": "none"}}, {"method": "revTPSS, among collinear orders", "program": "VASP 6.6.1", "values": {"magnetic order": "none"}}, {"method": "r²SCAN+D3, among collinear orders", "program": "our DFT code", "values": {"magnetic order": "none"}, "vCPU_hours": 0.22, "longest_run": "Our DFT code, r²SCAN+D3 single point (40 atoms, 4×4×4 k-mesh): 36 s on 4 vCPUs (AMD EPYC)"}, {"method": "r²SCAN+D4, among collinear orders", "program": "our DFT code", "values": {"magnetic order": "none"}, "vCPU_hours": 0.18, "longest_run": "Our DFT code, r²SCAN+D4 single point with band energies (40 atoms, 3×3×3 k-mesh, bands at 26 k-points): 10 s on 16 vCPUs (AMD EPYC)"}, {"method": "r²SCAN+rVV10, among collinear orders", "program": "our DFT code", "values": {"magnetic order": "none"}, "vCPU_hours": 0.23, "longest_run": "Our DFT code, r²SCAN+rVV10 single point (40 atoms, 4×4×4 k-mesh): 13 s on 16 vCPUs (AMD EPYC)"}, {"method": "r²SCAN, among collinear orders", "program": "our DFT code", "values": {"magnetic order": "none"}, "vCPU_hours": 0.21, "longest_run": "Our DFT code, r²SCAN relaxation (40 atoms, 3×3×3 k-mesh, 6 steps): 13 s on 16 vCPUs (AMD EPYC)"}, {"method": "r²SCAN, among collinear orders", "program": "VASP 6.6.1", "values": {"magnetic order": "none"}}, {"method": "SCAN, among collinear orders", "program": "VASP 6.6.1", "values": {"magnetic order": "none"}}], "hybrid functionals": [{"method": "B3LYP, among a few collinear orders from r²SCAN's search", "program": "our DFT code", "values": {"magnetic order": "none"}, "vCPU_hours": 2.6, "longest_run": "Our DFT code, B3LYP relaxation (40 atoms, 2×2×2 k-mesh, 5 steps): 7.4 min on 16 vCPUs (AMD EPYC)"}, {"method": "HSE06+D3, among a few collinear orders from r²SCAN's search", "program": "our DFT code", "values": {"magnetic order": "none"}, "vCPU_hours": 1.6, "longest_run": "Our DFT code, HSE06+D3 relaxation (40 atoms, 2×2×2 k-mesh, 4 steps): 3.7 min on 16 vCPUs (AMD EPYC)"}, {"method": "HSE06, among a few collinear orders from r²SCAN's search", "program": "our DFT code", "values": {"magnetic order": "none"}, "vCPU_hours": 2.0, "longest_run": "Our DFT code, HSE06 relaxation (40 atoms, 2×2×2 k-mesh, 4 steps): 4.7 min on 16 vCPUs (AMD EPYC)"}, {"method": "HSEsol, among a few collinear orders from r²SCAN's search", "program": "our DFT code", "values": {"magnetic order": "none"}, "vCPU_hours": 1.8, "longest_run": "Our DFT code, HSEsol relaxation (40 atoms, 2×2×2 k-mesh, 5 steps): 4.3 min on 16 vCPUs (AMD EPYC)"}, {"method": "PBE0, among a few collinear orders from r²SCAN's search", "program": "our DFT code", "values": {"magnetic order": "none"}, "vCPU_hours": 1.6, "longest_run": "Our DFT code, PBE0 relaxation (40 atoms, 2×2×2 k-mesh, 4 steps): 3.4 min on 16 vCPUs (AMD EPYC)"}, {"method": "r²SCAN0, among a few collinear orders from r²SCAN's search", "program": "our DFT code", "values": {"magnetic order": "none"}, "vCPU_hours": 2.2, "longest_run": "Our DFT code, r²SCAN0 relaxation (40 atoms, 2×2×2 k-mesh, 5 steps): 6.0 min on 16 vCPUs (AMD EPYC)"}, {"method": "r²SCANh, among a few collinear orders from r²SCAN's search", "program": "our DFT code", "values": {"magnetic order": "none"}, "vCPU_hours": 1.9, "longest_run": "Our DFT code, r²SCANh relaxation (40 atoms, 2×2×2 k-mesh, 4 steps): 4.8 min on 16 vCPUs (AMD EPYC)"}]}, "without_a_value": [{"methods": ["HSE06 in VASP"], "why": "Our set-up doesn't run it."}, {"methods": ["r²SCAN in ABINIT"], "why": "Our set-up doesn't run it."}, {"methods": ["r²SCAN-L in VASP"], "why": "Our set-up doesn't run it."}, {"methods": ["OFR2 in VASP"], "why": "Our set-up doesn't run it."}]}